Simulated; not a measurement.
{"formula": "Ni2HfGa", "space_group": "Fm-3m", "property": "cell", "units": {"volume": "Å³ per atom", "a": "Å"}, "notes": ["The measured volume is a single paper's, mostly at room temperature, and other papers' can differ from it by 1 or 2%.", "A calculated cell leaves out zero-point and thermal expansion, unless its method names them.", "The starting structure is a measured one from the Crystallography Open Database, with 4 atoms in the primitive cell.", "Each ground state has the lowest of a few collinear magnetic orders, which needn't be the real crystal's.", "A method without structure_from relaxed the crystal itself. Its time sums all of its runs on this crystal, with any search of magnetic orders. A method with structure_from starts from that ground state, whose runs its time leaves out, and so does one with relaxed_again_from, which then relaxes the crystal by its own method. Runs on elements and free atoms, which many crystals share, are mostly left out too. Machines differ, so like runs' times can differ severalfold. K-points are counted before symmetry."], "measured": [{"quantity": "volume", "value": 13.81, "conditions": "at an unlisted temperature", "source": "Materials Letters 1, 90, 1983; COD 1523077"}, {"quantity": "a", "value": 6.045, "conditions": "at an unlisted temperature", "source": "Materials Letters 1, 90, 1983; COD 1523077"}], "calculated": {"learned potentials": [{"method": "MACE-MPA-0 (a learned potential that was trained on PBE), at its own relaxed structure and not DFT's", "program": "UPET 0.3.1; MACE 0.3.16; ASE 3.30", "calculation": "a look by learned potentials", "values": {"volume": 14.0}, "minus_measured": {"volume": 0.19}, "vCPU_hours": 0.53, "longest_run": "The learned potentials MACE-MPA-0, PET-MAD, PET-OMat and PET-OMATPES, relaxation in each (29 atoms): 50 s on 4 vCPUs (AMD EPYC)", "time_is_shared_with": ["PET-OMATPES", "PET-OMat"]}, {"method": "PET-OMat (a learned potential that was trained on PBE), at its own relaxed structure and not DFT's", "program": "UPET 0.3.1; MACE 0.3.16; ASE 3.30", "calculation": "a look by learned potentials", "values": {"volume": 13.94}, "minus_measured": {"volume": 0.13}, "vCPU_hours": 0.53, "longest_run": "The learned potentials MACE-MPA-0, PET-MAD, PET-OMat and PET-OMATPES, relaxation in each (29 atoms): 50 s on 4 vCPUs (AMD EPYC)", "time_is_shared_with": ["PET-OMATPES", "MACE-MPA-0"]}, {"method": "PET-OMATPES (a learned potential that was trained on r²SCAN), at its own relaxed structure and not DFT's", "program": "UPET 0.3.1; MACE 0.3.16; ASE 3.30", "calculation": "a look by learned potentials", "values": {"volume": 13.59}, "minus_measured": {"volume": -0.22}, "vCPU_hours": 0.53, "longest_run": "The learned potentials MACE-MPA-0, PET-MAD, PET-OMat and PET-OMATPES, relaxation in each (29 atoms): 50 s on 4 vCPUs (AMD EPYC)", "time_is_shared_with": ["PET-OMat", "MACE-MPA-0"]}], "the local density approximation": [{"method": "LDA", "program": "our DFT code", "values": {"volume": 13.09, "a": 5.939}, "minus_measured": {"volume": -0.72, "a": -0.106}, "volume_above_measured_percent": -5.2, "magnetic_order": "none", "vCPU_hours": 0.17, "longest_run": "Our DFT code, LDA relaxation (4 atoms, 16×16×16 k-mesh, 4 steps): 19 s on 4 vCPUs (Intel Xeon)"}], "GGAs": [{"method": "AM05", "program": "VASP 6.6.1", "values": {"volume": 13.46, "a": 5.994}, "minus_measured": {"volume": -0.35, "a": -0.051}, "volume_above_measured_percent": -2.5, "magnetic_order": "none"}, {"method": "BLYP", "program": "our DFT code", "values": {"volume": 14.73, "a": 6.176}, "minus_measured": {"volume": 0.92, "a": 0.131}, "volume_above_measured_percent": 6.7, "magnetic_order": "none", "vCPU_hours": 0.16, "longest_run": "Our DFT code, BLYP single point (8 atoms, 256 k-points, spin-polarised, light settings): 13 s on 4 vCPUs (Intel Xeon)"}, {"method": "PBE", "program": "VASP 6.6.1", "values": {"volume": 14.1, "a": 6.087}, "minus_measured": {"volume": 0.29, "a": 0.042}, "volume_above_measured_percent": 2.1, "magnetic_order": "none"}, {"method": "PBE", "program": "our DFT code", "values": {"volume": 14.11, "a": 6.088}, "minus_measured": {"volume": 0.3, "a": 0.043}, "volume_above_measured_percent": 2.2, "magnetic_order": "none", "vCPU_hours": 0.17, "longest_run": "Our DFT code, PBE relaxation (4 atoms, 16×16×16 k-mesh, 4 steps): 20 s on 4 vCPUs (Intel Xeon)"}, {"method": "PBEsol", "program": "our DFT code", "values": {"volume": 13.51, "a": 6.002}, "minus_measured": {"volume": -0.3, "a": -0.043}, "volume_above_measured_percent": -2.1, "magnetic_order": "none", "vCPU_hours": 0.18, "longest_run": "Our DFT code, PBEsol single point (8 atoms, 432 k-points, spin-polarised, light settings): 21 s on 4 vCPUs (Intel Xeon)"}, {"method": "PBEsol", "program": "VASP 6.6.1", "values": {"volume": 13.5, "a": 6.001}, "minus_measured": {"volume": -0.31, "a": -0.044}, "volume_above_measured_percent": -2.2, "magnetic_order": "none"}, {"method": "revPBE", "program": "our DFT code", "values": {"volume": 14.37, "a": 6.126}, "minus_measured": {"volume": 0.56, "a": 0.081}, "volume_above_measured_percent": 4.1, "magnetic_order": "none", "vCPU_hours": 0.16, "longest_run": "Our DFT code, revPBE single point (8 atoms, 256 k-points, spin-polarised, light settings): 19 s on 4 vCPUs (Intel Xeon)"}, {"method": "RPBE", "program": "our DFT code", "values": {"volume": 14.47, "a": 6.141}, "minus_measured": {"volume": 0.66, "a": 0.096}, "volume_above_measured_percent": 4.8, "magnetic_order": "none", "vCPU_hours": 0.17, "longest_run": "Our DFT code, RPBE single point (8 atoms, 256 k-points, spin-polarised, light settings): 14 s on 4 vCPUs (Intel Xeon)"}], "GGAs with dispersion forces": [{"method": "BEEF-vdW", "program": "VASP 6.6.1", "values": {"volume": 14.25, "a": 6.109}, "minus_measured": {"volume": 0.44, "a": 0.064}, "volume_above_measured_percent": 3.2, "magnetic_order": "none"}, {"method": "optB86b-vdW", "program": "VASP 6.6.1", "values": {"volume": 13.75, "a": 6.037}, "minus_measured": {"volume": -0.06, "a": -0.008}, "volume_above_measured_percent": -0.4, "magnetic_order": "none"}, {"method": "optB88-vdW", "program": "VASP 6.6.1", "values": {"volume": 13.98, "a": 6.071}, "minus_measured": {"volume": 0.17, "a": 0.026}, "volume_above_measured_percent": 1.3, "magnetic_order": "none"}, {"method": "PBE+D3", "program": "our DFT code", "values": {"volume": 13.66, "a": 6.023}, "minus_measured": {"volume": -0.15, "a": -0.022}, "volume_above_measured_percent": -1.1, "magnetic_order": "none", "vCPU_hours": 0.15, "longest_run": "Our DFT code, PBE+D3 relaxation (4 atoms, 9×9×9 k-mesh, 4 steps): 15 s on 4 vCPUs (Intel Xeon)"}, {"method": "rev-vdW-DF2", "program": "VASP 6.6.1", "values": {"volume": 13.81, "a": 6.045}, "minus_measured": {"volume": 0.0, "a": 0.0}, "volume_above_measured_percent": 0.0, "magnetic_order": "none"}, {"method": "revPBE+D3", "program": "our DFT code", "values": {"volume": 13.51, "a": 6.001}, "minus_measured": {"volume": -0.3, "a": -0.044}, "volume_above_measured_percent": -2.1, "magnetic_order": "none", "vCPU_hours": 0.21, "longest_run": "Our DFT code, revPBE+D3 relaxation (4 atoms, 16×16×16 k-mesh, 4 steps): 28 s on 4 vCPUs (Intel Xeon)"}, {"method": "rVV10", "program": "VASP 6.6.1", "values": {"volume": 14.29, "a": 6.114}, "minus_measured": {"volume": 0.48, "a": 0.069}, "volume_above_measured_percent": 3.5, "magnetic_order": "none"}, {"method": "vdW-DF-cx", "program": "VASP 6.6.1", "values": {"volume": 13.58, "a": 6.011}, "minus_measured": {"volume": -0.23, "a": -0.034}, "volume_above_measured_percent": -1.7, "magnetic_order": "none"}, {"method": "vdW-DF2", "program": "VASP 6.6.1", "values": {"volume": 15.09, "a": 6.227}, "minus_measured": {"volume": 1.28, "a": 0.182}, "volume_above_measured_percent": 9.3, "magnetic_order": "none"}, {"method": "vdW-DF3-opt2", "program": "VASP 6.6.1", "values": {"volume": 13.76, "a": 6.038}, "minus_measured": {"volume": -0.05, "a": -0.007}, "volume_above_measured_percent": -0.3, "magnetic_order": "none"}], "meta-GGAs": [{"method": "LAK", "program": "VASP 6.6.1", "values": {"volume": 14.23, "a": 6.106}, "minus_measured": {"volume": 0.42, "a": 0.061}, "volume_above_measured_percent": 3.0, "magnetic_order": "none"}, {"method": "MS2", "program": "VASP 6.6.1", "values": {"volume": 13.44, "a": 5.992}, "minus_measured": {"volume": -0.37, "a": -0.053}, "volume_above_measured_percent": -2.6, "magnetic_order": "none"}, {"method": "OFR2", "program": "VASP 6.6.1", "values": {"volume": 13.51, "a": 6.001}, "minus_measured": {"volume": -0.3, "a": -0.044}, "volume_above_measured_percent": -2.2, "magnetic_order": "none"}, {"method": "revTPSS", "program": "VASP 6.6.1", "values": {"volume": 13.45, "a": 5.993}, "minus_measured": {"volume": -0.36, "a": -0.052}, "volume_above_measured_percent": -2.6, "magnetic_order": "none"}, {"method": "r²SCAN", "program": "our DFT code", "values": {"volume": 13.66, "a": 6.024}, "minus_measured": {"volume": -0.15, "a": -0.021}, "volume_above_measured_percent": -1.0, "magnetic_order": "none", "vCPU_hours": 0.23, "longest_run": "Our DFT code, r²SCAN single point (8 atoms, 256 k-points, spin-polarised, light settings): 27 s on 4 vCPUs (Intel Xeon)"}, {"method": "r²SCAN", "program": "VASP 6.6.1", "values": {"volume": 13.61, "a": 6.016}, "minus_measured": {"volume": -0.2, "a": -0.029}, "volume_above_measured_percent": -1.4, "magnetic_order": "none"}, {"method": "r²SCAN", "program": "ABINIT 10.8.3", "values": {"volume": 13.67, "a": 6.025}, "minus_measured": {"volume": -0.14, "a": -0.02}, "volume_above_measured_percent": -1.0, "magnetic_order": "none"}, {"method": "r²SCAN+D3", "program": "our DFT code", "values": {"volume": 13.47, "a": 5.995}, "minus_measured": {"volume": -0.34, "a": -0.05}, "volume_above_measured_percent": -2.4, "magnetic_order": "none", "vCPU_hours": 0.24, "longest_run": "Our DFT code, r²SCAN+D3 single point (8 atoms, 432 k-points, spin-polarised, light settings): 30 s on 4 vCPUs (Intel Xeon)"}, {"method": "r²SCAN+D4", "program": "our DFT code", "values": {"volume": 13.57, "a": 6.01}, "minus_measured": {"volume": -0.24, "a": -0.035}, "volume_above_measured_percent": -1.7, "magnetic_order": "none", "vCPU_hours": 0.23, "longest_run": "Our DFT code, r²SCAN+D4 single point (8 atoms, 432 k-points, spin-polarised, light settings): 23 s on 4 vCPUs (Intel Xeon)"}, {"method": "r²SCAN+rVV10", "program": "our DFT code", "values": {"volume": 13.52, "a": 6.003}, "minus_measured": {"volume": -0.29, "a": -0.042}, "volume_above_measured_percent": -2.1, "magnetic_order": "none", "vCPU_hours": 0.35, "longest_run": "Our DFT code, r²SCAN+rVV10 single point (8 atoms, 432 k-points, spin-polarised, light settings): 31 s on 4 vCPUs (Intel Xeon)"}, {"method": "r²SCAN-L", "program": "VASP 6.6.1", "caution": "Some of these results are doubtful; see the notes after them.", "values": {"volume": 13.87, "a": 6.055}, "minus_measured": {"volume": 0.06, "a": 0.01}, "volume_above_measured_percent": 0.5, "magnetic_order": "none", "notes_on_the_results": {"notes": ["No lower state came from starting with parallel or opposed spins. But a rougher run with a net moment of 1 μB held in the primitive cell lay 6.5 meV per atom lower, so a state with moments probably lies lower."]}}], "hybrid functionals": [{"method": "B3LYP", "program": "our DFT code", "values": {"volume": 14.28, "a": 6.113}, "minus_measured": {"volume": 0.47, "a": 0.068}, "volume_above_measured_percent": 3.4, "magnetic_order": "ferromagnetic, too faint to trust", "vCPU_hours": 3.1, "longest_run": "Our DFT code, B3LYP relaxation (4 atoms, 432 k-points, spin-polarised, 4 steps): 5.0 min on 16 vCPUs (Intel Xeon)"}, {"method": "HSE06", "program": "our DFT code", "values": {"volume": 13.78, "a": 6.041}, "minus_measured": {"volume": -0.03, "a": -0.004}, "volume_above_measured_percent": -0.2, "magnetic_order": "ferromagnetic", "vCPU_hours": 3.7, "longest_run": "Our DFT code, HSE06 relaxation (4 atoms, 432 k-points, spin-polarised, 4 steps): 6.2 min on 16 vCPUs (Intel Xeon)"}, {"method": "HSE06+D3", "program": "our DFT code", "values": {"volume": 13.2, "a": 5.955}, "minus_measured": {"volume": -0.61, "a": -0.09}, "volume_above_measured_percent": -4.4, "magnetic_order": "ferromagnetic", "vCPU_hours": 3.0, "longest_run": "Our DFT code, HSE06+D3 relaxation (4 atoms, 432 k-points, spin-polarised, 4 steps): 5.0 min on 16 vCPUs (Intel Xeon)"}, {"method": "HSEsol", "program": "our DFT code", "values": {"volume": 13.39, "a": 5.983}, "minus_measured": {"volume": -0.42, "a": -0.062}, "volume_above_measured_percent": -3.0, "magnetic_order": "ferromagnetic", "vCPU_hours": 3.8, "longest_run": "Our DFT code, HSEsol relaxation (4 atoms, 432 k-points, spin-polarised, 4 steps): 5.2 min on 16 vCPUs (Intel Xeon)"}, {"method": "PBE0", "program": "our DFT code", "values": {"volume": 13.77, "a": 6.039}, "minus_measured": {"volume": -0.04, "a": -0.006}, "volume_above_measured_percent": -0.3, "magnetic_order": "ferromagnetic, too faint to trust", "vCPU_hours": 4.5, "longest_run": "Our DFT code, PBE0 relaxation (4 atoms, 432 k-points, spin-polarised, 4 steps): 10 min on 16 vCPUs (Intel Xeon)"}, {"method": "r²SCAN0", "program": "our DFT code", "values": {"volume": 13.52, "a": 6.003}, "minus_measured": {"volume": -0.29, "a": -0.042}, "volume_above_measured_percent": -2.0, "magnetic_order": "ferromagnetic, too faint to trust", "vCPU_hours": 2.9, "longest_run": "Our DFT code, r²SCAN0 relaxation (4 atoms, 432 k-points, spin-polarised, 4 steps): 3.8 min on 16 vCPUs (Intel Xeon)"}, {"method": "r²SCANh", "program": "our DFT code", "values": {"volume": 13.59, "a": 6.014}, "minus_measured": {"volume": -0.22, "a": -0.031}, "volume_above_measured_percent": -1.5, "magnetic_order": "ferromagnetic", "vCPU_hours": 3.3, "longest_run": "Our DFT code, r²SCANh relaxation (4 atoms, 432 k-points, spin-polarised, 3 steps): 6.3 min on 16 vCPUs (Intel Xeon)"}]}, "without_a_value": [{"methods": ["SCAN in VASP"], "why": "Our set-up doesn't run it."}, {"methods": ["PBE+U in our DFT code"], "why": "Our set-up doesn't run it: PBE+U's Hubbard U and elements' energies were fitted to oxides, and don't hold in an alloy."}]}